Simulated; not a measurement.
{"formula": "ZnF2", "space_group": "P4_2/mnm", "property": "optical phonons", "units": {"highest phonon at Γ without LO–TO splitting": "cm⁻¹"}, "notes": ["A measured frequency includes anharmonicity, which a harmonic one leaves out, and a mode that the measurement doesn't see can lie higher.", "The starting structure is a measured one from the Crystallography Open Database, with 6 atoms in the primitive cell.", "A method without structure_from relaxed the crystal itself. Its time sums all of its runs on this crystal, with any search of magnetic orders. A method with structure_from starts from that ground state, whose runs its time leaves out, and so does one with relaxed_again_from, which then relaxes the crystal by its own method. Runs on elements and free atoms, which many crystals share, are mostly left out too. Machines differ, so like runs' times can differ severalfold. K-points are counted before symmetry."], "measured": [{"quantity": "highest zone-centre phonon that isn't an LO mode", "value": 522, "conditions": "at room temperature, by Raman scattering, on a single crystal", "source": "Porto et al., Physical Review, 1967"}], "calculated": {"learned potentials": [{"method": "PET-MAD, harmonic, on a structure that the potential relaxed and DFT didn't", "program": "the learned potential PET-MAD", "relaxed_again_from": "r²SCAN", "calculation": "harmonic phonons in a learned potential", "values": {"highest phonon at Γ without LO–TO splitting": 522}, "minus_measured": {"highest phonon at Γ without LO–TO splitting": 0}, "vCPU_hours": 0.091, "longest_run": "phonopy, phonon spectrum and thermal properties from given force constants (6 atoms): 2 s on 4 vCPUs (AMD EPYC)"}, {"method": "PET-OMAD, harmonic, on a structure that the potential relaxed and DFT didn't", "program": "the learned potential PET-OMAD", "relaxed_again_from": "r²SCAN", "calculation": "harmonic phonons in a learned potential", "caution": "Some of these results are doubtful; see the notes after them.", "values": {"highest phonon at Γ without LO–TO splitting": 502}, "minus_measured": {"highest phonon at Γ without LO–TO splitting": -20}, "vCPU_hours": 0.073, "longest_run": "phonopy, phonon spectrum and thermal properties from given force constants (6 atoms): 2 s on 4 vCPUs (AMD EPYC)", "notes_on_the_results": {"notes": ["Stability: there are imaginary modes at 1 of the 11 wavevectors that were calculated.", "With every imaginary mode taken as a real one of the same size, the sums over the zone give a mean frequency of 246 cm⁻¹, a zero-point energy of 45.8 meV per atom, and at 298 K an entropy of 25.9 and a heat capacity of 21.8 J/(K·mol of atoms)."]}}, {"method": "PET-OMat, harmonic, on a structure that the potential relaxed and DFT didn't", "program": "the learned potential PET-OMat", "relaxed_again_from": "r²SCAN", "calculation": "harmonic phonons in a learned potential", "values": {"highest phonon at Γ without LO–TO splitting": 486}, "minus_measured": {"highest phonon at Γ without LO–TO splitting": -36}, "vCPU_hours": 0.063, "longest_run": "phonopy, phonon spectrum and thermal properties from given force constants (6 atoms): 2 s on 4 vCPUs (AMD EPYC)"}], "the local density approximation": [{"method": "LDA", "program": "our DFT code", "structure_from": "LDA", "calculation": "lattice dynamics at Γ", "values": {"highest phonon at Γ without LO–TO splitting": 534}, "minus_measured": {"highest phonon at Γ without LO–TO splitting": 12}, "vCPU_hours": 0.0089, "longest_run": "Our DFT code, LDA DFPT Γ-point phonons with their ground state (6 atoms, 128 k-points): 8 s on 4 vCPUs (AMD EPYC)"}], "GGAs": [{"method": "AM05", "program": "VASP 6.6.1", "structure_from": "AM05", "calculation": "lattice dynamics at Γ", "values": {"highest phonon at Γ without LO–TO splitting": 495}, "minus_measured": {"highest phonon at Γ without LO–TO splitting": -27}}, {"method": "BLYP", "program": "our DFT code", "structure_from": "BLYP", "calculation": "lattice dynamics at Γ", "values": {"highest phonon at Γ without LO–TO splitting": 471}, "minus_measured": {"highest phonon at Γ without LO–TO splitting": -51}, "vCPU_hours": 0.014, "longest_run": "Our DFT code, BLYP DFPT Γ-point phonons with their ground state (6 atoms, 175 k-points): 13 s on 4 vCPUs (Intel Xeon)"}, {"method": "PBE", "program": "our DFT code", "structure_from": "PBE", "calculation": "lattice dynamics at Γ", "values": {"highest phonon at Γ without LO–TO splitting": 480}, "minus_measured": {"highest phonon at Γ without LO–TO splitting": -42}, "vCPU_hours": 0.017, "longest_run": "Our DFT code, PBE DFPT Γ-point phonons with their ground state (6 atoms, 175 k-points): 15 s on 4 vCPUs (Intel Xeon)"}, {"method": "PBEsol", "program": "our DFT code", "structure_from": "PBEsol", "calculation": "lattice dynamics at Γ", "values": {"highest phonon at Γ without LO–TO splitting": 504}, "minus_measured": {"highest phonon at Γ without LO–TO splitting": -18}, "vCPU_hours": 0.032, "longest_run": "Our DFT code, PBEsol DFPT Γ-point phonons with their ground state (6 atoms, 128 k-points): 29 s on 4 vCPUs (Intel Xeon)"}, {"method": "PBEsol, harmonic, on the crystal relaxed again in that", "program": "our DFT code", "relaxed_again_from": "r²SCAN", "calculation": "harmonic phonons", "values": {"highest phonon at Γ without LO–TO splitting": 504}, "minus_measured": {"highest phonon at Γ without LO–TO splitting": -18}, "vCPU_hours": 2.4, "longest_run": "Our DFT code, PBEsol single point (48 atoms, 32 k-points): 61 s on 16 vCPUs (Intel Xeon)"}, {"method": "revPBE", "program": "our DFT code", "structure_from": "revPBE", "calculation": "lattice dynamics at Γ", "values": {"highest phonon at Γ without LO–TO splitting": 460}, "minus_measured": {"highest phonon at Γ without LO–TO splitting": -62}, "vCPU_hours": 0.013, "longest_run": "Our DFT code, revPBE DFPT Γ-point phonons with their ground state (6 atoms, 175 k-points): 12 s on 4 vCPUs (Intel Xeon)"}, {"method": "RPBE", "program": "our DFT code", "structure_from": "RPBE", "calculation": "lattice dynamics at Γ", "values": {"highest phonon at Γ without LO–TO splitting": 454}, "minus_measured": {"highest phonon at Γ without LO–TO splitting": -68}, "vCPU_hours": 0.037, "longest_run": "Our DFT code, RPBE DFPT Γ-point phonons with their ground state (6 atoms, 175 k-points): 33 s on 4 vCPUs (Intel Xeon)"}], "GGAs with dispersion forces": [{"method": "BEEF-vdW", "program": "VASP 6.6.1", "structure_from": "BEEF-vdW", "calculation": "lattice dynamics at Γ", "values": {"highest phonon at Γ without LO–TO splitting": 472}, "minus_measured": {"highest phonon at Γ without LO–TO splitting": -50}}, {"method": "optB86b-vdW", "program": "VASP 6.6.1", "structure_from": "optB86b-vdW", "calculation": "lattice dynamics at Γ", "values": {"highest phonon at Γ without LO–TO splitting": 502}, "minus_measured": {"highest phonon at Γ without LO–TO splitting": -20}}, {"method": "optB88-vdW", "program": "VASP 6.6.1", "structure_from": "optB88-vdW", "calculation": "lattice dynamics at Γ", "values": {"highest phonon at Γ without LO–TO splitting": 501}, "minus_measured": {"highest phonon at Γ without LO–TO splitting": -21}}, {"method": "PBE+D3", "program": "our DFT code", "structure_from": "PBE+D3", "calculation": "lattice dynamics at Γ", "values": {"highest phonon at Γ without LO–TO splitting": 496}, "minus_measured": {"highest phonon at Γ without LO–TO splitting": -26}, "vCPU_hours": 0.017, "longest_run": "Our DFT code, PBE+D3 DFPT Γ-point phonons with their ground state (6 atoms, 175 k-points): 15 s on 4 vCPUs (Intel Xeon)"}, {"method": "rev-vdW-DF2", "program": "VASP 6.6.1", "structure_from": "rev-vdW-DF2", "calculation": "lattice dynamics at Γ", "values": {"highest phonon at Γ without LO–TO splitting": 497}, "minus_measured": {"highest phonon at Γ without LO–TO splitting": -25}}, {"method": "revPBE+D3", "program": "our DFT code", "structure_from": "revPBE+D3", "calculation": "lattice dynamics at Γ", "values": {"highest phonon at Γ without LO–TO splitting": 492}, "minus_measured": {"highest phonon at Γ without LO–TO splitting": -30}, "vCPU_hours": 0.01, "longest_run": "Our DFT code, revPBE+D3 DFPT Γ-point phonons with their ground state (6 atoms, 175 k-points): 9 s on 4 vCPUs (AMD EPYC)"}, {"method": "rVV10", "program": "VASP 6.6.1", "structure_from": "rVV10", "calculation": "lattice dynamics at Γ", "values": {"highest phonon at Γ without LO–TO splitting": 498}, "minus_measured": {"highest phonon at Γ without LO–TO splitting": -24}}, {"method": "vdW-DF-cx", "program": "VASP 6.6.1", "structure_from": "vdW-DF-cx", "calculation": "lattice dynamics at Γ", "values": {"highest phonon at Γ without LO–TO splitting": 502}, "minus_measured": {"highest phonon at Γ without LO–TO splitting": -20}}, {"method": "vdW-DF2", "program": "VASP 6.6.1", "structure_from": "vdW-DF2", "calculation": "lattice dynamics at Γ", "values": {"highest phonon at Γ without LO–TO splitting": 477}, "minus_measured": {"highest phonon at Γ without LO–TO splitting": -45}}, {"method": "vdW-DF3-opt2", "program": "VASP 6.6.1", "structure_from": "vdW-DF3-opt2", "calculation": "lattice dynamics at Γ", "values": {"highest phonon at Γ without LO–TO splitting": 502}, "minus_measured": {"highest phonon at Γ without LO–TO splitting": -20}}], "meta-GGAs": [{"method": "LAK", "program": "VASP 6.6.1", "structure_from": "LAK", "calculation": "lattice dynamics at Γ", "values": {"highest phonon at Γ without LO–TO splitting": 532}, "minus_measured": {"highest phonon at Γ without LO–TO splitting": 10}}, {"method": "MS2", "program": "VASP 6.6.1", "structure_from": "MS2", "calculation": "lattice dynamics at Γ", "values": {"highest phonon at Γ without LO–TO splitting": 510}, "minus_measured": {"highest phonon at Γ without LO–TO splitting": -12}}, {"method": "OFR2", "program": "VASP 6.6.1", "structure_from": "OFR2", "calculation": "lattice dynamics at Γ", "values": {"highest phonon at Γ without LO–TO splitting": 514}, "minus_measured": {"highest phonon at Γ without LO–TO splitting": -8}}, {"method": "revTPSS", "program": "VASP 6.6.1", "structure_from": "revTPSS", "calculation": "lattice dynamics at Γ", "values": {"highest phonon at Γ without LO–TO splitting": 500}, "minus_measured": {"highest phonon at Γ without LO–TO splitting": -22}}, {"method": "r²SCAN", "program": "our DFT code", "structure_from": "r²SCAN", "calculation": "lattice dynamics at Γ", "values": {"highest phonon at Γ without LO–TO splitting": 521}, "minus_measured": {"highest phonon at Γ without LO–TO splitting": -1}, "vCPU_hours": 0.024, "longest_run": "Our DFT code, r²SCAN DFPT Γ-point phonons with their ground state (6 atoms, 128 k-points): 22 s on 4 vCPUs (Intel Xeon)"}, {"method": "r²SCAN+D3", "program": "our DFT code", "structure_from": "r²SCAN+D3", "calculation": "lattice dynamics at Γ", "values": {"highest phonon at Γ without LO–TO splitting": 528}, "minus_measured": {"highest phonon at Γ without LO–TO splitting": 6}, "vCPU_hours": 0.074, "longest_run": "Our DFT code, r²SCAN+D3 DFPT Γ-point phonons with their ground state (6 atoms, 128 k-points): 67 s on 4 vCPUs (Intel Xeon)"}, {"method": "r²SCAN+D4", "program": "our DFT code", "structure_from": "r²SCAN+D4", "calculation": "lattice dynamics at Γ", "values": {"highest phonon at Γ without LO–TO splitting": 526}, "minus_measured": {"highest phonon at Γ without LO–TO splitting": 4}, "vCPU_hours": 0.031, "longest_run": "Our DFT code, r²SCAN+D4 finite-difference Γ-point phonons with their ground state (6 atoms, 128 k-points): 28 s on 4 vCPUs (Intel Xeon)"}, {"method": "r²SCAN+rVV10", "program": "our DFT code", "structure_from": "r²SCAN+rVV10", "calculation": "lattice dynamics at Γ", "values": {"highest phonon at Γ without LO–TO splitting": 530}, "minus_measured": {"highest phonon at Γ without LO–TO splitting": 8}, "vCPU_hours": 0.07, "longest_run": "Our DFT code, r²SCAN+rVV10 finite-difference Γ-point phonons with their ground state (6 atoms, 128 k-points): 63 s on 4 vCPUs (Intel Xeon)"}, {"method": "r²SCAN, harmonic", "program": "our DFT code", "structure_from": "r²SCAN", "calculation": "harmonic phonons", "values": {"highest phonon at Γ without LO–TO splitting": 521}, "minus_measured": {"highest phonon at Γ without LO–TO splitting": -1}, "vCPU_hours": 4.0, "longest_run": "Our DFT code, r²SCAN single point (48 atoms, 32 k-points): 86 s on 16 vCPUs (Intel Xeon)"}, {"method": "r²SCAN-L", "program": "VASP 6.6.1", "structure_from": "r²SCAN-L", "calculation": "lattice dynamics at Γ", "values": {"highest phonon at Γ without LO–TO splitting": 509}, "minus_measured": {"highest phonon at Γ without LO–TO splitting": -13}}, {"method": "SCAN", "program": "VASP 6.6.1", "structure_from": "SCAN", "calculation": "lattice dynamics at Γ", "values": {"highest phonon at Γ without LO–TO splitting": 516}, "minus_measured": {"highest phonon at Γ without LO–TO splitting": -6}}], "hybrid functionals": [{"method": "B3LYP", "program": "our DFT code", "structure_from": "B3LYP", "calculation": "lattice dynamics at Γ", "values": {"highest phonon at Γ without LO–TO splitting": 503}, "minus_measured": {"highest phonon at Γ without LO–TO splitting": -19}, "vCPU_hours": 0.56, "longest_run": "Our DFT code, B3LYP DFPT Γ-point phonons with their ground state (6 atoms, 175 k-points): 2.1 min on 16 vCPUs (Intel Xeon)"}, {"method": "HSE06", "program": "our DFT code", "structure_from": "HSE06", "calculation": "lattice dynamics at Γ", "values": {"highest phonon at Γ without LO–TO splitting": 511}, "minus_measured": {"highest phonon at Γ without LO–TO splitting": -11}, "vCPU_hours": 0.6, "longest_run": "Our DFT code, HSE06 DFPT Γ-point phonons with their ground state (6 atoms, 128 k-points): 2.2 min on 16 vCPUs (AMD EPYC)"}, {"method": "HSE06+D3", "program": "our DFT code", "structure_from": "HSE06+D3", "calculation": "lattice dynamics at Γ", "values": {"highest phonon at Γ without LO–TO splitting": 527}, "minus_measured": {"highest phonon at Γ without LO–TO splitting": 5}, "vCPU_hours": 0.29, "longest_run": "Our DFT code, HSE06+D3 DFPT Γ-point phonons with their ground state (6 atoms, 128 k-points): 65 s on 16 vCPUs (Intel Xeon)"}, {"method": "HSEsol", "program": "our DFT code", "structure_from": "HSEsol", "calculation": "lattice dynamics at Γ", "values": {"highest phonon at Γ without LO–TO splitting": 531}, "minus_measured": {"highest phonon at Γ without LO–TO splitting": 9}, "vCPU_hours": 0.29, "longest_run": "Our DFT code, HSEsol DFPT Γ-point phonons with their ground state (6 atoms, 128 k-points): 65 s on 16 vCPUs (Intel Xeon)"}, {"method": "PBE0", "program": "our DFT code", "structure_from": "PBE0", "calculation": "lattice dynamics at Γ", "values": {"highest phonon at Γ without LO–TO splitting": 513}, "minus_measured": {"highest phonon at Γ without LO–TO splitting": -9}, "vCPU_hours": 0.28, "longest_run": "Our DFT code, PBE0 DFPT Γ-point phonons with their ground state (6 atoms, 128 k-points): 63 s on 16 vCPUs (AMD EPYC)"}, {"method": "r²SCAN0", "program": "our DFT code", "structure_from": "r²SCAN0", "calculation": "lattice dynamics at Γ", "values": {"highest phonon at Γ without LO–TO splitting": 538}, "minus_measured": {"highest phonon at Γ without LO–TO splitting": 16}, "vCPU_hours": 0.38, "longest_run": "Our DFT code, r²SCAN0 DFPT Γ-point phonons with their ground state (6 atoms, 128 k-points): 86 s on 16 vCPUs (AMD EPYC)"}, {"method": "r²SCANh", "program": "our DFT code", "structure_from": "r²SCANh", "calculation": "lattice dynamics at Γ", "values": {"highest phonon at Γ without LO–TO splitting": 528}, "minus_measured": {"highest phonon at Γ without LO–TO splitting": 6}, "vCPU_hours": 0.28, "longest_run": "Our DFT code, r²SCANh DFPT Γ-point phonons with their ground state (6 atoms, 128 k-points): 63 s on 16 vCPUs (AMD EPYC)"}]}}